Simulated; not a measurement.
{"formula": "CoPdO2", "space_group": "R-3m", "property": "Sommerfeld coefficient", "units": {"Sommerfeld coefficient": "mJ/(mol K²)"}, "notes": ["A measured coefficient includes the enhancement of the electrons' mass by phonons and by spin fluctuations.", "A value from a ground state's bands leaves out spin–orbit coupling.", "The starting structure is a calculated one from the Materials Project, with 4 atoms in the primitive cell.", "The ground states with a U are in r²SCAN+U (U = 2.3 eV on Co) and PBE+U (U = 3.32 eV on Co).", "A method without structure_from relaxed the crystal itself. Its time sums all of its runs on this crystal, with any search of magnetic orders. A method with structure_from starts from that ground state, whose runs its time leaves out, and so does one with relaxed_again_from, which then relaxes the crystal by its own method. Runs on elements and free atoms, which many crystals share, are mostly left out too. Machines differ, so like runs' times can differ severalfold. K-points are counted before symmetry."], "measured": [{"quantity": "Sommerfeld coefficient", "value": 1.28, "source": "quoted by Takatsu et al., arXiv:0903.5206, 2009"}], "calculated": {"the local density approximation": [{"method": "LDA's bands alone, averaged over about 0.1 eV", "program": "our DFT code", "values": {"Sommerfeld coefficient": 1.32}, "minus_measured": {"Sommerfeld coefficient": 0.04}, "vCPU_hours": 0.13, "longest_run": "Our DFT code, LDA relaxation (4 atoms, 1,323 k-points, 5 steps): 9 s on 4 vCPUs (Intel Xeon)"}], "GGAs": [{"method": "AM05's bands alone, averaged over about 0.1 eV", "program": "VASP 6.6.1", "values": {"Sommerfeld coefficient": 1.51}, "minus_measured": {"Sommerfeld coefficient": 0.23}}, {"method": "BLYP's bands alone, averaged over about 0.1 eV", "program": "our DFT code", "values": {"Sommerfeld coefficient": 1.86}, "minus_measured": {"Sommerfeld coefficient": 0.58}, "vCPU_hours": 0.27, "longest_run": "Our DFT code, BLYP single point (8 atoms, 200 k-points, spin-polarised, light settings): 20 s on 4 vCPUs (Intel Xeon)"}, {"method": "PBE's bands alone, averaged over about 0.1 eV", "program": "our DFT code", "values": {"Sommerfeld coefficient": 1.69}, "minus_measured": {"Sommerfeld coefficient": 0.41}, "vCPU_hours": 0.24, "longest_run": "Our DFT code, PBE relaxation (4 atoms, 1,323 k-points, spin-polarised, 5 steps): 17 s on 4 vCPUs (Intel Xeon)"}, {"method": "PBEsol's bands alone, averaged over about 0.1 eV", "program": "our DFT code", "values": {"Sommerfeld coefficient": 1.46}, "minus_measured": {"Sommerfeld coefficient": 0.18}, "vCPU_hours": 0.25, "longest_run": "Our DFT code, PBEsol single point with band energies (4 atoms, 1,323 k-points, bands at 582 k-points): 15 s on 4 vCPUs (Intel Xeon)"}, {"method": "revPBE's bands alone, averaged over about 0.1 eV", "program": "our DFT code", "values": {"Sommerfeld coefficient": 1.84}, "minus_measured": {"Sommerfeld coefficient": 0.56}, "vCPU_hours": 0.23, "longest_run": "Our DFT code, revPBE single point (8 atoms, 200 k-points, spin-polarised, light settings): 17 s on 4 vCPUs (Intel Xeon)"}, {"method": "RPBE's bands alone, averaged over about 0.1 eV", "program": "our DFT code", "values": {"Sommerfeld coefficient": 1.9}, "minus_measured": {"Sommerfeld coefficient": 0.62}, "vCPU_hours": 0.29, "longest_run": "Our DFT code, RPBE single point (8 atoms, 216 k-points, spin-polarised, light settings): 18 s on 4 vCPUs (Intel Xeon)"}], "GGAs with dispersion forces": [{"method": "BEEF-vdW's bands alone, averaged over about 0.1 eV", "program": "VASP 6.6.1", "values": {"Sommerfeld coefficient": 1.86}, "minus_measured": {"Sommerfeld coefficient": 0.58}}, {"method": "optB86b-vdW's bands alone, averaged over about 0.1 eV", "program": "VASP 6.6.1", "values": {"Sommerfeld coefficient": 1.5}, "minus_measured": {"Sommerfeld coefficient": 0.22}}, {"method": "optB88-vdW's bands alone, averaged over about 0.1 eV", "program": "VASP 6.6.1", "values": {"Sommerfeld coefficient": 1.54}, "minus_measured": {"Sommerfeld coefficient": 0.26}}, {"method": "PBE+D3's bands alone, averaged over about 0.1 eV", "program": "our DFT code", "values": {"Sommerfeld coefficient": 1.54}, "minus_measured": {"Sommerfeld coefficient": 0.26}, "vCPU_hours": 0.24, "longest_run": "Our DFT code, PBE+D3 single point (8 atoms, 200 k-points, spin-polarised, light settings): 15 s on 4 vCPUs (Intel Xeon)"}, {"method": "rev-vdW-DF2's bands alone, averaged over about 0.1 eV", "program": "VASP 6.6.1", "values": {"Sommerfeld coefficient": 1.52}, "minus_measured": {"Sommerfeld coefficient": 0.24}}, {"method": "revPBE+D3's bands alone, averaged over about 0.1 eV", "program": "our DFT code", "values": {"Sommerfeld coefficient": 1.53}, "minus_measured": {"Sommerfeld coefficient": 0.25}, "vCPU_hours": 0.27, "longest_run": "Our DFT code, revPBE+D3 relaxation (4 atoms, 1,323 k-points, spin-polarised, 6 steps): 15 s on 4 vCPUs (AMD EPYC)"}, {"method": "rVV10's bands alone, averaged over about 0.1 eV", "program": "VASP 6.6.1", "values": {"Sommerfeld coefficient": 1.7}, "minus_measured": {"Sommerfeld coefficient": 0.42}}, {"method": "vdW-DF-cx's bands alone, averaged over about 0.1 eV", "program": "VASP 6.6.1", "values": {"Sommerfeld coefficient": 1.44}, "minus_measured": {"Sommerfeld coefficient": 0.16}}, {"method": "vdW-DF2's bands alone, averaged over about 0.1 eV", "program": "VASP 6.6.1", "values": {"Sommerfeld coefficient": 1.96}, "minus_measured": {"Sommerfeld coefficient": 0.68}}, {"method": "vdW-DF3-opt2's bands alone, averaged over about 0.1 eV", "program": "VASP 6.6.1", "values": {"Sommerfeld coefficient": 1.49}, "minus_measured": {"Sommerfeld coefficient": 0.21}}], "meta-GGAs": [{"method": "LAK's bands alone, averaged over about 0.1 eV", "program": "VASP 6.6.1", "values": {"Sommerfeld coefficient": 1.28}, "minus_measured": {"Sommerfeld coefficient": 0.0}}, {"method": "MS2's bands alone, averaged over about 0.1 eV", "program": "VASP 6.6.1", "values": {"Sommerfeld coefficient": 1.01}, "minus_measured": {"Sommerfeld coefficient": -0.27}}, {"method": "revTPSS's bands alone, averaged over about 0.1 eV", "program": "VASP 6.6.1", "values": {"Sommerfeld coefficient": 1.3}, "minus_measured": {"Sommerfeld coefficient": 0.02}}, {"method": "r²SCAN's bands alone, averaged over about 0.1 eV", "program": "our DFT code", "values": {"Sommerfeld coefficient": 1.18}, "minus_measured": {"Sommerfeld coefficient": -0.1}, "vCPU_hours": 0.8, "longest_run": "Our DFT code, r²SCAN relaxation (4 atoms, 6,125 k-points, spin-polarised, 7 steps): 56 s on 16 vCPUs (AMD EPYC)"}, {"method": "r²SCAN's bands alone, averaged over about 0.1 eV", "program": "VASP 6.6.1", "values": {"Sommerfeld coefficient": 1.18}, "minus_measured": {"Sommerfeld coefficient": -0.1}}, {"method": "r²SCAN+D3's bands alone, averaged over about 0.1 eV", "program": "our DFT code", "values": {"Sommerfeld coefficient": 1.15}, "minus_measured": {"Sommerfeld coefficient": -0.13}, "vCPU_hours": 0.34, "longest_run": "Our DFT code, r²SCAN+D3 single point (8 atoms, 200 k-points, spin-polarised, light settings): 14 s on 4 vCPUs (Intel Xeon)"}, {"method": "r²SCAN+D4's bands alone, averaged over about 0.1 eV", "program": "our DFT code", "values": {"Sommerfeld coefficient": 1.16}, "minus_measured": {"Sommerfeld coefficient": -0.12}, "vCPU_hours": 0.53, "longest_run": "Our DFT code, r²SCAN+D4 relaxation (4 atoms, 5,776 k-points, spin-polarised, 4 steps): 45 s on 16 vCPUs (Intel Xeon)"}, {"method": "r²SCAN+rVV10's bands alone, averaged over about 0.1 eV", "program": "our DFT code", "values": {"Sommerfeld coefficient": 1.15}, "minus_measured": {"Sommerfeld coefficient": -0.13}, "vCPU_hours": 0.32, "longest_run": "Our DFT code, r²SCAN+rVV10 single point with band energies (4 atoms, 1,323 k-points, bands at 582 k-points): 17 s on 4 vCPUs (Intel Xeon)"}], "functionals with a Hubbard U": [{"method": "PBE+U's bands alone, averaged over about 0.1 eV", "program": "our DFT code", "values": {"Sommerfeld coefficient": 1.28}, "minus_measured": {"Sommerfeld coefficient": 0.0}, "vCPU_hours": 0.75, "longest_run": "Our DFT code, PBE+U relaxation (4 atoms, 5,324 k-points, spin-polarised, 5 steps): 50 s on 16 vCPUs (Intel Xeon)"}, {"method": "r²SCAN+U's bands alone, averaged over about 0.1 eV", "program": "our DFT code", "values": {"Sommerfeld coefficient": 1.1}, "minus_measured": {"Sommerfeld coefficient": -0.18}, "vCPU_hours": 2.1, "longest_run": "Our DFT code, r²SCAN+U relaxation (8 atoms, 560 k-points, spin-polarised, 8 steps): 97 s on 16 vCPUs (Intel Xeon)"}]}, "without_a_value": [{"methods": ["SCAN in VASP"], "why": "Our set-up doesn't run it."}, {"methods": ["OFR2 in VASP"], "why": "Our set-up doesn't run it."}]}